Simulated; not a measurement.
{"formula": "LaPO4", "space_group": "P2_1/c", "property": "cell", "units": {"volume": "Å³ per atom", "a": "Å", "b": "Å", "c": "Å", "β": "degrees"}, "notes": ["The measured volume is a single paper's, mostly at room temperature, and other papers' can differ from it by 1 or 2%.", "A calculated cell leaves out zero-point and thermal expansion, unless its method names them.", "The starting structure is a measured one from the Crystallography Open Database, with 24 atoms in the primitive cell.", "The measured cell has been carried to the calculated one's setting, which needn't be its paper's.", "A method without structure_from relaxed the crystal itself. Its time sums all of its runs on this crystal, with any search of magnetic orders. A method with structure_from starts from that ground state, whose runs its time leaves out, and so does one with relaxed_again_from, which then relaxes the crystal by its own method. Runs on elements and free atoms, which many crystals share, are mostly left out too. Machines differ, so like runs' times can differ severalfold. K-points are counted before symmetry."], "measured": [{"quantity": "volume", "value": 12.74, "conditions": "at an unlisted temperature", "source": "Ni et al., American Mineralogist 80, 21, 1995; COD 9001647"}, {"quantity": "a", "value": 6.503, "conditions": "at an unlisted temperature", "source": "Ni et al., American Mineralogist 80, 21, 1995; COD 9001647"}, {"quantity": "b", "value": 7.071, "conditions": "at an unlisted temperature", "source": "Ni et al., American Mineralogist 80, 21, 1995; COD 9001647"}, {"quantity": "c", "value": 8.28, "conditions": "at an unlisted temperature", "source": "Ni et al., American Mineralogist 80, 21, 1995; COD 9001647"}, {"quantity": "β", "value": 126.59, "conditions": "at an unlisted temperature", "source": "Ni et al., American Mineralogist 80, 21, 1995; COD 9001647"}], "calculated": {"learned potentials": [{"method": "MACE-MPA-0 (a learned potential that was trained on PBE), at its own relaxed structure and not DFT's", "program": "UPET 0.3.1; MACE 0.3.16; ASE 3.30", "calculation": "a look by learned potentials", "values": {"volume": 13.15}, "minus_measured": {"volume": 0.41}, "vCPU_hours": 1.1, "longest_run": "The learned potentials MACE-MPA-0, PET-MAD, PET-OMat and PET-OMATPES, relaxation in each (76 atoms): 5.7 min on 4 vCPUs (AMD EPYC)", "time_is_shared_with": ["PET-MAD", "PET-OMATPES", "PET-OMat"]}, {"method": "PET-MAD (a learned potential that was trained on r²SCAN), at its own relaxed structure and not DFT's", "program": "UPET 0.3.1; MACE 0.3.16; ASE 3.30", "calculation": "a look by learned potentials", "values": {"volume": 12.83}, "minus_measured": {"volume": 0.09}, "vCPU_hours": 1.1, "longest_run": "The learned potentials MACE-MPA-0, PET-MAD, PET-OMat and PET-OMATPES, relaxation in each (76 atoms): 5.7 min on 4 vCPUs (AMD EPYC)", "time_is_shared_with": ["PET-OMATPES", "PET-OMat", "MACE-MPA-0"]}, {"method": "PET-OMat (a learned potential that was trained on PBE), at its own relaxed structure and not DFT's", "program": "UPET 0.3.1; MACE 0.3.16; ASE 3.30", "calculation": "a look by learned potentials", "values": {"volume": 13.13}, "minus_measured": {"volume": 0.39}, "vCPU_hours": 1.1, "longest_run": "The learned potentials MACE-MPA-0, PET-MAD, PET-OMat and PET-OMATPES, relaxation in each (76 atoms): 5.7 min on 4 vCPUs (AMD EPYC)", "time_is_shared_with": ["PET-MAD", "PET-OMATPES", "MACE-MPA-0"]}, {"method": "PET-OMATPES (a learned potential that was trained on r²SCAN), at its own relaxed structure and not DFT's", "program": "UPET 0.3.1; MACE 0.3.16; ASE 3.30", "calculation": "a look by learned potentials", "values": {"volume": 12.78}, "minus_measured": {"volume": 0.04}, "vCPU_hours": 1.1, "longest_run": "The learned potentials MACE-MPA-0, PET-MAD, PET-OMat and PET-OMATPES, relaxation in each (76 atoms): 5.7 min on 4 vCPUs (AMD EPYC)", "time_is_shared_with": ["PET-MAD", "PET-OMat", "MACE-MPA-0"]}], "the local density approximation": [{"method": "LDA", "program": "our DFT code", "values": {"volume": 12.26, "a": 6.414, "b": 6.988, "c": 8.173, "β": 126.57}, "minus_measured": {"volume": -0.48, "a": -0.089, "b": -0.083, "c": -0.107, "β": -0.02}, "volume_above_measured_percent": -3.8, "vCPU_hours": 0.23, "longest_run": "Our DFT code, LDA relaxation (24 atoms, 36 k-points, 8 steps): 21 s on 16 vCPUs (Intel Xeon)"}], "GGAs": [{"method": "AM05", "program": "VASP 6.6.1", "values": {"volume": 12.78, "a": 6.474, "b": 7.093, "c": 8.25, "β": 125.96}, "minus_measured": {"volume": 0.04, "a": -0.029, "b": 0.022, "c": -0.03, "β": -0.63}, "volume_above_measured_percent": 0.3}, {"method": "BLYP", "program": "our DFT code", "values": {"volume": 13.63, "a": 6.628, "b": 7.227, "c": 8.418, "β": 125.8}, "minus_measured": {"volume": 0.89, "a": 0.125, "b": 0.156, "c": 0.138, "β": -0.79}, "volume_above_measured_percent": 7.0, "vCPU_hours": 0.23, "longest_run": "Our DFT code, BLYP relaxation (24 atoms, 36 k-points, 11 steps): 26 s on 16 vCPUs (Intel Xeon)"}, {"method": "PBE", "program": "VASP 6.6.1", "values": {"volume": 13.17, "a": 6.54, "b": 7.158, "c": 8.334, "β": 125.91}, "minus_measured": {"volume": 0.43, "a": 0.037, "b": 0.087, "c": 0.054, "β": -0.68}, "volume_above_measured_percent": 3.4}, {"method": "PBE", "program": "our DFT code", "values": {"volume": 13.19, "a": 6.543, "b": 7.161, "c": 8.337, "β": 125.89}, "minus_measured": {"volume": 0.45, "a": 0.04, "b": 0.09, "c": 0.057, "β": -0.7}, "volume_above_measured_percent": 3.5, "vCPU_hours": 0.31, "longest_run": "Our DFT code, PBE single point with band energies (24 atoms, 36 k-points, bands at 90 k-points): 34 s on 16 vCPUs (Intel Xeon)"}, {"method": "PBEsol", "program": "our DFT code", "values": {"volume": 12.66, "a": 6.466, "b": 7.065, "c": 8.243, "β": 126.23}, "minus_measured": {"volume": -0.08, "a": -0.037, "b": -0.006, "c": -0.037, "β": -0.36}, "volume_above_measured_percent": -0.6, "vCPU_hours": 0.31, "longest_run": "Our DFT code, PBEsol relaxation (24 atoms, 36 k-points, 8 steps): 42 s on 16 vCPUs (Intel Xeon)"}, {"method": "PBEsol", "program": "VASP 6.6.1", "values": {"volume": 12.65, "a": 6.465, "b": 7.065, "c": 8.24, "β": 126.23}, "minus_measured": {"volume": -0.09, "a": -0.038, "b": -0.006, "c": -0.04, "β": -0.36}, "volume_above_measured_percent": -0.7}, {"method": "revPBE", "program": "our DFT code", "values": {"volume": 13.54, "a": 6.574, "b": 7.227, "c": 8.399, "β": 125.46}, "minus_measured": {"volume": 0.8, "a": 0.071, "b": 0.156, "c": 0.119, "β": -1.13}, "volume_above_measured_percent": 6.3, "vCPU_hours": 0.24, "longest_run": "Our DFT code, revPBE relaxation (24 atoms, 36 k-points, 9 steps): 25 s on 16 vCPUs (Intel Xeon)"}, {"method": "RPBE", "program": "our DFT code", "values": {"volume": 13.68, "a": 6.585, "b": 7.25, "c": 8.424, "β": 125.29}, "minus_measured": {"volume": 0.94, "a": 0.082, "b": 0.179, "c": 0.144, "β": -1.3}, "volume_above_measured_percent": 7.4, "vCPU_hours": 0.31, "longest_run": "Our DFT code, RPBE relaxation (24 atoms, 36 k-points, 9 steps): 47 s on 16 vCPUs (Intel Xeon)"}, {"method": "PBEsol, at 300 K with vibrations, on the crystal relaxed again in that", "program": "Our DFT code; the learned potential PET-MAD; the learned potential PET-OMat", "relaxed_again_from": "r²SCAN", "calculation": "quasi-harmonic phonons", "notes": ["Learned potentials only chose its wavevectors and screened its stability."], "values": {"volume": 12.8}, "details": {"volume": "and 12.65 without them"}, "minus_measured": {"volume": 0.06}, "vCPU_hours": 5.2, "longest_run": "Our DFT code, PBEsol single point (24 atoms, 126 k-points): 48 s on 4 vCPUs (Intel Xeon)"}], "GGAs with dispersion forces": [{"method": "BEEF-vdW", "program": "VASP 6.6.1", "values": {"volume": 13.27, "a": 6.569, "b": 7.172, "c": 8.364, "β": 126.05}, "minus_measured": {"volume": 0.53, "a": 0.066, "b": 0.101, "c": 0.084, "β": -0.54}, "volume_above_measured_percent": 4.2}, {"method": "optB86b-vdW", "program": "VASP 6.6.1", "values": {"volume": 12.8, "a": 6.504, "b": 7.086, "c": 8.292, "β": 126.52}, "minus_measured": {"volume": 0.06, "a": 0.001, "b": 0.015, "c": 0.012, "β": -0.07}, "volume_above_measured_percent": 0.5}, {"method": "optB88-vdW", "program": "VASP 6.6.1", "values": {"volume": 12.92, "a": 6.535, "b": 7.102, "c": 8.317, "β": 126.58}, "minus_measured": {"volume": 0.18, "a": 0.032, "b": 0.031, "c": 0.037, "β": -0.01}, "volume_above_measured_percent": 1.4}, {"method": "PBE+D3", "program": "our DFT code", "values": {"volume": 12.86, "a": 6.51, "b": 7.096, "c": 8.294, "β": 126.36}, "minus_measured": {"volume": 0.12, "a": 0.007, "b": 0.025, "c": 0.014, "β": -0.23}, "volume_above_measured_percent": 0.9, "vCPU_hours": 0.32, "longest_run": "Our DFT code, PBE+D3 single point (24 atoms, 126 k-points): 47 s on 4 vCPUs (Intel Xeon)"}, {"method": "rev-vdW-DF2", "program": "VASP 6.6.1", "values": {"volume": 12.83, "a": 6.511, "b": 7.091, "c": 8.296, "β": 126.49}, "minus_measured": {"volume": 0.09, "a": 0.008, "b": 0.02, "c": 0.016, "β": -0.1}, "volume_above_measured_percent": 0.7}, {"method": "revPBE+D3", "program": "our DFT code", "values": {"volume": 12.87, "a": 6.518, "b": 7.095, "c": 8.306, "β": 126.48}, "minus_measured": {"volume": 0.13, "a": 0.015, "b": 0.024, "c": 0.026, "β": -0.11}, "volume_above_measured_percent": 1.0, "vCPU_hours": 0.33, "longest_run": "Our DFT code, revPBE+D3 single point with band energies (24 atoms, 36 k-points, bands at 90 k-points): 32 s on 16 vCPUs (Intel Xeon)"}, {"method": "rVV10", "program": "VASP 6.6.1", "values": {"volume": 13.13, "a": 6.58, "b": 7.135, "c": 8.364, "β": 126.66}, "minus_measured": {"volume": 0.39, "a": 0.077, "b": 0.064, "c": 0.084, "β": 0.07}, "volume_above_measured_percent": 3.0}, {"method": "vdW-DF-cx", "program": "VASP 6.6.1", "values": {"volume": 12.69, "a": 6.482, "b": 7.068, "c": 8.27, "β": 126.52}, "minus_measured": {"volume": -0.05, "a": -0.021, "b": -0.003, "c": -0.01, "β": -0.07}, "volume_above_measured_percent": -0.4}, {"method": "vdW-DF2", "program": "VASP 6.6.1", "values": {"volume": 13.67, "a": 6.673, "b": 7.224, "c": 8.462, "β": 126.46}, "minus_measured": {"volume": 0.93, "a": 0.17, "b": 0.153, "c": 0.182, "β": -0.13}, "volume_above_measured_percent": 7.3}, {"method": "vdW-DF3-opt2", "program": "VASP 6.6.1", "values": {"volume": 12.76, "a": 6.502, "b": 7.078, "c": 8.285, "β": 126.55}, "minus_measured": {"volume": 0.02, "a": -0.001, "b": 0.007, "c": 0.005, "β": -0.04}, "volume_above_measured_percent": 0.2}], "meta-GGAs": [{"method": "LAK", "program": "VASP 6.6.1", "values": {"volume": 13.1, "a": 6.558, "b": 7.139, "c": 8.352, "β": 126.46}, "minus_measured": {"volume": 0.36, "a": 0.055, "b": 0.068, "c": 0.072, "β": -0.13}, "volume_above_measured_percent": 2.9}, {"method": "MS2", "program": "VASP 6.6.1", "values": {"volume": 12.75, "a": 6.474, "b": 7.087, "c": 8.261, "β": 126.18}, "minus_measured": {"volume": 0.01, "a": -0.029, "b": 0.016, "c": -0.019, "β": -0.41}, "volume_above_measured_percent": 0.1}, {"method": "revTPSS", "program": "VASP 6.6.1", "values": {"volume": 12.86, "a": 6.495, "b": 7.106, "c": 8.298, "β": 126.31}, "minus_measured": {"volume": 0.12, "a": -0.008, "b": 0.035, "c": 0.018, "β": -0.28}, "volume_above_measured_percent": 1.0}, {"method": "r²SCAN", "program": "our DFT code", "values": {"volume": 12.86, "a": 6.511, "b": 7.098, "c": 8.299, "β": 126.42}, "minus_measured": {"volume": 0.12, "a": 0.008, "b": 0.027, "c": 0.019, "β": -0.17}, "volume_above_measured_percent": 0.9, "vCPU_hours": 0.32, "longest_run": "Our DFT code, r²SCAN relaxation (24 atoms, 36 k-points, 6 steps): 25 s on 16 vCPUs (Intel Xeon)"}, {"method": "r²SCAN", "program": "VASP 6.6.1", "values": {"volume": 12.83, "a": 6.505, "b": 7.095, "c": 8.292, "β": 126.41}, "minus_measured": {"volume": 0.09, "a": 0.002, "b": 0.024, "c": 0.012, "β": -0.18}, "volume_above_measured_percent": 0.7}, {"method": "r²SCAN", "program": "ABINIT 10.8.3", "values": {"volume": 12.92, "a": 6.522, "b": 7.109, "c": 8.312, "β": 126.45}, "minus_measured": {"volume": 0.18, "a": 0.019, "b": 0.038, "c": 0.032, "β": -0.14}, "volume_above_measured_percent": 1.4}, {"method": "r²SCAN+D3", "program": "our DFT code", "values": {"volume": 12.72, "a": 6.494, "b": 7.071, "c": 8.279, "β": 126.6}, "minus_measured": {"volume": -0.02, "a": -0.009, "b": 0.0, "c": -0.001, "β": 0.01}, "volume_above_measured_percent": -0.2, "vCPU_hours": 0.38, "longest_run": "Our DFT code, r²SCAN+D3 relaxation (24 atoms, 36 k-points, 8 steps): 24 s on 16 vCPUs (Intel Xeon)"}, {"method": "r²SCAN+D4", "program": "our DFT code", "values": {"volume": 12.73, "a": 6.495, "b": 7.073, "c": 8.279, "β": 126.55}, "minus_measured": {"volume": -0.01, "a": -0.008, "b": 0.002, "c": -0.001, "β": -0.04}, "volume_above_measured_percent": -0.1, "vCPU_hours": 0.36, "longest_run": "Our DFT code, r²SCAN+D4 relaxation (24 atoms, 36 k-points, 7 steps): 25 s on 16 vCPUs (Intel Xeon)"}, {"method": "r²SCAN+rVV10", "program": "our DFT code", "values": {"volume": 12.7, "a": 6.494, "b": 7.066, "c": 8.281, "β": 126.68}, "minus_measured": {"volume": -0.04, "a": -0.009, "b": -0.005, "c": 0.001, "β": 0.09}, "volume_above_measured_percent": -0.3, "vCPU_hours": 0.45, "longest_run": "Our DFT code, r²SCAN+rVV10 relaxation (24 atoms, 36 k-points, 7 steps): 33 s on 16 vCPUs (Intel Xeon)"}, {"method": "SCAN", "program": "VASP 6.6.1", "values": {"volume": 12.77, "a": 6.491, "b": 7.082, "c": 8.281, "β": 126.39}, "minus_measured": {"volume": 0.03, "a": -0.012, "b": 0.011, "c": 0.001, "β": -0.2}, "volume_above_measured_percent": 0.2}, {"method": "r²SCAN, at 300 K with vibrations", "program": "Our DFT code; the learned potential PET-MAD; the learned potential PET-OMat", "structure_from": "r²SCAN", "calculation": "quasi-harmonic phonons", "notes": ["Learned potentials only chose its wavevectors and screened its stability."], "values": {"volume": 13.0}, "details": {"volume": "and 12.86 without them"}, "minus_measured": {"volume": 0.26}, "vCPU_hours": 11, "longest_run": "Our DFT code, r²SCAN single point (48 atoms, 3×3×3 k-mesh): 3.0 min on 16 vCPUs (Intel Xeon)"}], "hybrid functionals": [{"method": "B3LYP", "program": "our DFT code", "values": {"volume": 13.25, "a": 6.574, "b": 7.162, "c": 8.344, "β": 125.98}, "minus_measured": {"volume": 0.51, "a": 0.071, "b": 0.091, "c": 0.064, "β": -0.61}, "volume_above_measured_percent": 4.0, "vCPU_hours": 1.9, "longest_run": "Our DFT code, B3LYP relaxation (24 atoms, 12 k-points, 8 steps): 3.9 min on 16 vCPUs (Intel Xeon)"}, {"method": "HSE06", "program": "our DFT code", "values": {"volume": 12.87, "a": 6.497, "b": 7.103, "c": 8.273, "β": 126.01}, "minus_measured": {"volume": 0.13, "a": -0.006, "b": 0.032, "c": -0.007, "β": -0.58}, "volume_above_measured_percent": 1.0, "vCPU_hours": 3.1, "longest_run": "Our DFT code, HSE06 relaxation (24 atoms, 12 k-points, 6 steps): 8.9 min on 16 vCPUs (Intel Xeon)"}, {"method": "HSE06", "program": "VASP 6.6.1", "values": {"volume": 12.85, "a": 6.494, "b": 7.102, "c": 8.266, "β": 125.98}, "minus_measured": {"volume": 0.11, "a": -0.009, "b": 0.031, "c": -0.014, "β": -0.61}, "volume_above_measured_percent": 0.9}, {"method": "HSE06+D3", "program": "our DFT code", "values": {"volume": 12.5, "a": 6.454, "b": 7.032, "c": 8.222, "β": 126.49}, "minus_measured": {"volume": -0.24, "a": -0.049, "b": -0.039, "c": -0.058, "β": -0.1}, "volume_above_measured_percent": -1.9, "vCPU_hours": 1.7, "longest_run": "Our DFT code, HSE06+D3 relaxation (24 atoms, 12 k-points, 8 steps): 3.4 min on 16 vCPUs (Intel Xeon)"}, {"method": "HSEsol", "program": "our DFT code", "values": {"volume": 12.51, "a": 6.446, "b": 7.036, "c": 8.211, "β": 126.27}, "minus_measured": {"volume": -0.23, "a": -0.057, "b": -0.035, "c": -0.069, "β": -0.32}, "volume_above_measured_percent": -1.8, "vCPU_hours": 4.0, "longest_run": "Our DFT code, HSEsol relaxation (24 atoms, 12 k-points, 7 steps): 12 min on 16 vCPUs (Intel Xeon)"}, {"method": "PBE0", "program": "our DFT code", "values": {"volume": 12.86, "a": 6.498, "b": 7.1, "c": 8.274, "β": 126.06}, "minus_measured": {"volume": 0.12, "a": -0.005, "b": 0.029, "c": -0.006, "β": -0.53}, "volume_above_measured_percent": 0.9, "vCPU_hours": 4.4, "longest_run": "Our DFT code, PBE0 relaxation (24 atoms, 12 k-points, 6 steps): 11 min on 16 vCPUs (Intel Xeon)"}, {"method": "r²SCAN0", "program": "our DFT code", "values": {"volume": 12.69, "a": 6.485, "b": 7.067, "c": 8.261, "β": 126.42}, "minus_measured": {"volume": -0.05, "a": -0.018, "b": -0.004, "c": -0.019, "β": -0.17}, "volume_above_measured_percent": -0.3, "vCPU_hours": 1.6, "longest_run": "Our DFT code, r²SCAN0 relaxation (24 atoms, 12 k-points, 6 steps): 3.0 min on 16 vCPUs (Intel Xeon)"}, {"method": "r²SCANh", "program": "our DFT code", "values": {"volume": 12.79, "a": 6.502, "b": 7.085, "c": 8.285, "β": 126.44}, "minus_measured": {"volume": 0.05, "a": -0.001, "b": 0.014, "c": 0.005, "β": -0.15}, "volume_above_measured_percent": 0.4, "vCPU_hours": 2.1, "longest_run": "Our DFT code, r²SCANh relaxation (24 atoms, 12 k-points, 5 steps): 5.4 min on 16 vCPUs (Intel Xeon)"}]}, "without_a_value": [{"methods": ["r²SCAN-L in VASP"], "why": "Our set-up doesn't run it."}, {"methods": ["OFR2 in VASP"], "why": "Our set-up doesn't run it."}, {"methods": ["AFQMC on the volume, on r²SCAN in our DFT code"], "why": "Our set-up doesn't run it: AFQMC isn't set up for La, for want of an atomic dataset with which its Hartree–Fock and RPA parts are known to be sound."}]}